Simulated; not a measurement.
{"formula": "NiSi", "space_group": "Pnma", "property": "sound and Debye temperature", "units": {"Debye temperature": "K"}, "notes": ["The starting structure is a measured one from the Crystallography Open Database, with 8 atoms in the primitive cell.", "A method without structure_from relaxed the crystal itself. Its time sums all of its runs on this crystal, with any search of magnetic orders. A method with structure_from starts from that ground state, whose runs its time leaves out, and so does one with relaxed_again_from, which then relaxes the crystal by its own method. Runs on elements and free atoms, which many crystals share, are mostly left out too. Machines differ, so like runs' times can differ severalfold. K-points are counted before symmetry."], "notes_on_several_methods": [{"methods": ["B3LYP, from the polycrystal's moduli", "PBE0, from the polycrystal's moduli", "r²SCAN0, from the polycrystal's moduli", "r²SCANh, from the polycrystal's moduli"], "note": "With unscreened exchange a metal's shear constants may be further off."}, {"methods": ["B3LYP, from the polycrystal's moduli", "HSEsol, from the polycrystal's moduli", "PBE0, from the polycrystal's moduli", "r²SCAN0, from the polycrystal's moduli", "r²SCANh, from the polycrystal's moduli"], "note": "Those differ slightly, which adds to the error of any difference between the runs, and can by itself fail a check."}], "caution": "Some of these results are doubtful; see the notes after them.", "measured": [{"quantity": "Debye temperature", "value": 497, "conditions": "from the low-temperature heat capacity", "source": "quoted by Connétable and Thomas, Physical Review B, 2009"}], "calculated": {"hybrid functionals": [{"method": "B3LYP, from the polycrystal's moduli", "program": "dft", "structure_from": "B3LYP", "calculation": "small strains in a hybrid", "notes": ["The DFT code strained the relaxed crystal in B3LYP. Its stresses are corrected for a coarse k-mesh by runs of r²SCAN."], "values": {"Debye temperature": 571}, "minus_measured": {"Debye temperature": 74}, "vCPU_hours": 10, "longest_run": "B3LYP relaxation in a fixed cell for the elastic constants (8 atoms, 128 k-points, 5 steps): 2.9 min on 16 vCPUs (Intel Xeon)", "notes_on_the_results": {"notes": ["With 250 k-points on the coarse mesh in place of 128, the bulk and shear moduli are 156 and 89.5 GPa, and single strains' stiffnesses move by up to 17%."]}}, {"method": "HSE06+D3, from the polycrystal's moduli", "program": "dft", "structure_from": "HSE06+D3", "calculation": "small strains in HSE06", "notes": ["The DFT code strained the relaxed crystal in HSE06+D3. Its stresses are corrected for a coarse k-mesh by runs of r²SCAN+rVV10."], "values": {"Debye temperature": 584}, "minus_measured": {"Debye temperature": 87}, "vCPU_hours": 9.5, "longest_run": "HSE06+D3 single point for the elastic constants (8 atoms, 250 k-points): 3.4 min on 16 vCPUs (Intel Xeon)", "notes_on_the_results": {"notes": ["With 250 k-points on the coarse mesh in place of 128, the bulk and shear moduli are 201 and 107 GPa, and single strains' stiffnesses move by up to 35%."]}}, {"method": "HSE06, from the polycrystal's moduli", "program": "dft", "structure_from": "HSE06", "calculation": "small strains in HSE06", "notes": ["The DFT code strained the relaxed crystal in HSE06. Its stresses are corrected for a coarse k-mesh by runs of r²SCAN."], "values": {"Debye temperature": 573}, "minus_measured": {"Debye temperature": 76}, "vCPU_hours": 9.9, "longest_run": "HSE06 relaxation in a fixed cell for the elastic constants (8 atoms, 128 k-points, 3 steps): 4.6 min on 16 vCPUs (Intel Xeon)", "notes_on_the_results": {"notes": ["With 250 k-points on the coarse mesh in place of 128, the bulk and shear moduli are 185 and 95.8 GPa, and single strains' stiffnesses move by up to 8%."]}}, {"method": "HSEsol, from the polycrystal's moduli", "program": "dft", "structure_from": "HSEsol", "calculation": "small strains in a hybrid", "notes": ["The DFT code strained the relaxed crystal in HSEsol. Its stresses are corrected for a coarse k-mesh by runs of r²SCAN."], "values": {"Debye temperature": 583}, "minus_measured": {"Debye temperature": 86}, "vCPU_hours": 8.9, "longest_run": "r²SCAN relaxation in a fixed cell for the elastic constants (8 atoms, 3,640 k-points, 5 steps): 2.7 min on 16 vCPUs (AMD EPYC)", "notes_on_the_results": {"notes": ["With 250 k-points on the coarse mesh in place of 128, the bulk and shear moduli are 197 and 102 GPa, and single strains' stiffnesses move by up to 16%."]}}, {"method": "PBE0, from the polycrystal's moduli", "program": "dft", "structure_from": "PBE0", "calculation": "small strains in a hybrid", "notes": ["The DFT code strained the relaxed crystal in PBE0. Its stresses are corrected for a coarse k-mesh by runs of r²SCAN."], "values": {"Debye temperature": 574}, "minus_measured": {"Debye temperature": 77}, "vCPU_hours": 11, "longest_run": "PBE0 relaxation in a fixed cell for the elastic constants (8 atoms, 128 k-points, 5 steps): 3.2 min on 16 vCPUs (Intel Xeon)", "notes_on_the_results": {"notes": ["With 250 k-points on the coarse mesh in place of 128, the bulk and shear moduli are 188 and 103 GPa, and single strains' stiffnesses move by up to 42%."]}}, {"method": "r²SCAN0, from the polycrystal's moduli", "program": "dft", "structure_from": "r²SCAN0", "calculation": "small strains in a hybrid", "notes": ["The DFT code strained the relaxed crystal in r²SCAN0. Its stresses are corrected for a coarse k-mesh by runs of r²SCAN."], "values": {"Debye temperature": 594}, "minus_measured": {"Debye temperature": 97}, "vCPU_hours": 12, "longest_run": "r²SCAN0 relaxation in a fixed cell for the elastic constants (8 atoms, 128 k-points, 3 steps): 5.4 min on 16 vCPUs (AMD EPYC)", "notes_on_the_results": {"notes": ["With 250 k-points on the coarse mesh in place of 128, the bulk and shear moduli are 198 and 110 GPa, and single strains' stiffnesses move by up to 43%."]}}, {"method": "r²SCANh, from the polycrystal's moduli", "program": "dft", "structure_from": "r²SCANh", "calculation": "small strains in a hybrid", "notes": ["The DFT code strained the relaxed crystal in r²SCANh. Its stresses are corrected for a coarse k-mesh by runs of r²SCAN."], "values": {"Debye temperature": 584}, "minus_measured": {"Debye temperature": 87}, "vCPU_hours": 8.3, "longest_run": "r²SCANh relaxation in a fixed cell for the elastic constants (8 atoms, 128 k-points, 3 steps): 2.8 min on 16 vCPUs (AMD EPYC)", "notes_on_the_results": {"notes": ["With 250 k-points on the coarse mesh in place of 128, the bulk and shear moduli are 189 and 102 GPa, and single strains' stiffnesses move by up to 18%."]}}]}, "notes_on_the_results": {"notes_on_several_methods": [{"methods": "all", "note": "r²SCAN has next to no gap there, so that correction is rough."}]}}